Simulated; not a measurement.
{"formula": "Pb5S2I6", "space_group": "C2/m", "property": "cell", "units": {"volume": "Å³ per atom", "a": "Å", "b": "Å", "c": "Å", "β": "degrees"}, "notes": ["The measured volume is a single paper's, mostly at room temperature, and other papers' can differ from it by 1 or 2%.", "A calculated cell leaves out zero-point and thermal expansion, unless its method names them.", "The starting structure is a measured one from the Crystallography Open Database, with 13 atoms in the primitive cell.", "The measured cell has been carried to the calculated one's setting, which needn't be its paper's.", "A method without structure_from relaxed the crystal itself. Its time sums all of its runs on this crystal, with any search of magnetic orders. A method with structure_from starts from that ground state, whose runs its time leaves out, and so does one with relaxed_again_from, which then relaxes the crystal by its own method. Runs on elements and free atoms, which many crystals share, are mostly left out too. Machines differ, so like runs' times can differ severalfold. K-points are counted before symmetry."], "caution": "Some of these results are doubtful; see the notes after them.", "measured": [{"quantity": "volume", "value": 35.26, "conditions": "at an unlisted temperature", "source": "Zeitschrift für Naturforschung B 25, 223, 1970; COD 7222854"}, {"quantity": "a", "value": 14.338, "conditions": "at an unlisted temperature", "source": "Zeitschrift für Naturforschung B 25, 223, 1970; COD 7222854"}, {"quantity": "b", "value": 4.437, "conditions": "at an unlisted temperature", "source": "Zeitschrift für Naturforschung B 25, 223, 1970; COD 7222854"}, {"quantity": "c", "value": 14.552, "conditions": "at an unlisted temperature", "source": "Zeitschrift für Naturforschung B 25, 223, 1970; COD 7222854"}, {"quantity": "β", "value": 98.04, "conditions": "at an unlisted temperature", "source": "Zeitschrift für Naturforschung B 25, 223, 1970; COD 7222854"}], "calculated": {"the local density approximation": [{"method": "LDA", "program": "our DFT code", "values": {"volume": 33.27, "a": 14.015, "b": 4.358, "c": 14.299, "β": 97.96}, "minus_measured": {"volume": -1.99, "a": -0.323, "b": -0.079, "c": -0.253, "β": -0.08}, "volume_above_measured_percent": -5.6, "vCPU_hours": 0.16, "longest_run": "Our DFT code, LDA single point with band energies (13 atoms, 24 k-points, bands at 49 k-points): 30 s on 4 vCPUs (Intel Xeon)"}], "GGAs": [{"method": "AM05", "program": "VASP 6.6.1", "values": {"volume": 37.17, "a": 14.816, "b": 4.44, "c": 14.865, "β": 98.84}, "minus_measured": {"volume": 1.91, "a": 0.478, "b": 0.003, "c": 0.313, "β": 0.8}, "volume_above_measured_percent": 5.4}, {"method": "BLYP", "program": "our DFT code", "caution": "Some of these results are doubtful; see the notes after them.", "values": {"volume": 46.26, "a": 16.534, "b": 4.662, "c": 15.868, "β": 100.44}, "minus_measured": {"volume": 11.0, "a": 2.196, "b": 0.225, "c": 1.316, "β": 2.4}, "volume_above_measured_percent": 31.2, "vCPU_hours": 0.28, "longest_run": "Our DFT code, BLYP relaxation (13 atoms, 25 k-points, 10 steps): 45 s on 4 vCPUs (Intel Xeon)"}, {"method": "PBE", "program": "VASP 6.6.1", "values": {"volume": 39.07, "a": 15.089, "b": 4.508, "c": 15.117, "β": 98.92}, "minus_measured": {"volume": 3.81, "a": 0.751, "b": 0.071, "c": 0.565, "β": 0.88}, "volume_above_measured_percent": 10.8}, {"method": "PBE", "program": "our DFT code", "values": {"volume": 39.02, "a": 15.073, "b": 4.51, "c": 15.103, "β": 98.88}, "minus_measured": {"volume": 3.76, "a": 0.735, "b": 0.073, "c": 0.551, "β": 0.84}, "volume_above_measured_percent": 10.7, "vCPU_hours": 0.17, "longest_run": "Our DFT code, PBE relaxation (13 atoms, 25 k-points, 9 steps): 40 s on 4 vCPUs (Intel Xeon)"}, {"method": "PBEsol", "program": "our DFT code", "values": {"volume": 34.97, "a": 14.316, "b": 4.407, "c": 14.557, "β": 98.19}, "minus_measured": {"volume": -0.29, "a": -0.022, "b": -0.03, "c": 0.005, "β": 0.15}, "volume_above_measured_percent": -0.8, "vCPU_hours": 0.15, "longest_run": "Our DFT code, PBEsol single point (13 atoms, 25 k-points, spin-polarised): 28 s on 4 vCPUs (Intel Xeon)"}, {"method": "PBEsol", "program": "VASP 6.6.1", "values": {"volume": 35.03, "a": 14.331, "b": 4.406, "c": 14.571, "β": 98.19}, "minus_measured": {"volume": -0.23, "a": -0.007, "b": -0.031, "c": 0.019, "β": 0.15}, "volume_above_measured_percent": -0.6}, {"method": "revPBE", "program": "our DFT code", "caution": "Some of these results are doubtful; see the notes after them.", "values": {"volume": 44.72, "a": 16.361, "b": 4.61, "c": 15.666, "β": 100.29}, "minus_measured": {"volume": 9.46, "a": 2.023, "b": 0.173, "c": 1.114, "β": 2.25}, "volume_above_measured_percent": 26.8, "vCPU_hours": 0.19, "longest_run": "Our DFT code, revPBE relaxation (13 atoms, 25 k-points, 9 steps): 41 s on 4 vCPUs (Intel Xeon)"}, {"method": "RPBE", "program": "our DFT code", "caution": "Some of these results are doubtful; see the notes after them.", "values": {"volume": 47.56, "a": 16.945, "b": 4.651, "c": 15.993, "β": 101.17}, "minus_measured": {"volume": 12.3, "a": 2.607, "b": 0.214, "c": 1.441, "β": 3.13}, "volume_above_measured_percent": 34.9, "vCPU_hours": 0.23, "longest_run": "Our DFT code, RPBE relaxation (13 atoms, 25 k-points, 12 steps): 60 s on 4 vCPUs (Intel Xeon)"}], "GGAs with dispersion forces": [{"method": "BEEF-vdW", "program": "VASP 6.6.1", "values": {"volume": 39.98, "a": 15.135, "b": 4.56, "c": 15.239, "β": 98.72}, "minus_measured": {"volume": 4.72, "a": 0.797, "b": 0.123, "c": 0.687, "β": 0.68}, "volume_above_measured_percent": 13.4}, {"method": "optB86b-vdW", "program": "VASP 6.6.1", "values": {"volume": 35.74, "a": 14.393, "b": 4.446, "c": 14.664, "β": 97.96}, "minus_measured": {"volume": 0.48, "a": 0.055, "b": 0.009, "c": 0.112, "β": -0.08}, "volume_above_measured_percent": 1.4}, {"method": "optB88-vdW", "program": "VASP 6.6.1", "values": {"volume": 36.61, "a": 14.525, "b": 4.474, "c": 14.79, "β": 98}, "minus_measured": {"volume": 1.35, "a": 0.187, "b": 0.037, "c": 0.238, "β": -0.04}, "volume_above_measured_percent": 3.8}, {"method": "PBE+D3", "program": "our DFT code", "values": {"volume": 35.33, "a": 14.309, "b": 4.436, "c": 14.609, "β": 97.93}, "minus_measured": {"volume": 0.07, "a": -0.029, "b": -0.001, "c": 0.057, "β": -0.11}, "volume_above_measured_percent": 0.2, "vCPU_hours": 0.15, "longest_run": "Our DFT code, PBE+D3 relaxation (13 atoms, 25 k-points, 8 steps): 32 s on 4 vCPUs (Intel Xeon)"}, {"method": "rev-vdW-DF2", "program": "VASP 6.6.1", "values": {"volume": 35.99, "a": 14.435, "b": 4.455, "c": 14.693, "β": 98}, "minus_measured": {"volume": 0.73, "a": 0.097, "b": 0.018, "c": 0.141, "β": -0.04}, "volume_above_measured_percent": 2.1}, {"method": "revPBE+D3", "program": "our DFT code", "values": {"volume": 34.76, "a": 14.177, "b": 4.429, "c": 14.525, "β": 97.81}, "minus_measured": {"volume": -0.5, "a": -0.161, "b": -0.008, "c": -0.027, "β": -0.23}, "volume_above_measured_percent": -1.4, "vCPU_hours": 0.13, "longest_run": "Our DFT code, revPBE+D3 relaxation (13 atoms, 25 k-points, 7 steps): 27 s on 4 vCPUs (Intel Xeon)"}, {"method": "rVV10", "program": "VASP 6.6.1", "values": {"volume": 36.97, "a": 14.543, "b": 4.498, "c": 14.831, "β": 97.85}, "minus_measured": {"volume": 1.71, "a": 0.205, "b": 0.061, "c": 0.279, "β": -0.19}, "volume_above_measured_percent": 4.9}, {"method": "vdW-DF-cx", "program": "VASP 6.6.1", "values": {"volume": 34.92, "a": 14.261, "b": 4.418, "c": 14.55, "β": 97.93}, "minus_measured": {"volume": -0.34, "a": -0.077, "b": -0.019, "c": -0.002, "β": -0.11}, "volume_above_measured_percent": -0.9}, {"method": "vdW-DF2", "program": "VASP 6.6.1", "values": {"volume": 41.14, "a": 15.177, "b": 4.63, "c": 15.389, "β": 98.46}, "minus_measured": {"volume": 5.88, "a": 0.839, "b": 0.193, "c": 0.837, "β": 0.42}, "volume_above_measured_percent": 16.7}, {"method": "vdW-DF3-opt2", "program": "VASP 6.6.1", "values": {"volume": 35.59, "a": 14.369, "b": 4.444, "c": 14.63, "β": 97.96}, "minus_measured": {"volume": 0.33, "a": 0.031, "b": 0.007, "c": 0.078, "β": -0.08}, "volume_above_measured_percent": 0.9}], "meta-GGAs": [{"method": "LAK", "program": "VASP 6.6.1", "values": {"volume": 39.81, "a": 15.063, "b": 4.592, "c": 15.139, "β": 98.67}, "minus_measured": {"volume": 4.55, "a": 0.725, "b": 0.155, "c": 0.587, "β": 0.63}, "volume_above_measured_percent": 12.9}, {"method": "MS2", "program": "VASP 6.6.1", "values": {"volume": 36.42, "a": 14.564, "b": 4.435, "c": 14.819, "β": 98.34}, "minus_measured": {"volume": 1.16, "a": 0.226, "b": -0.002, "c": 0.267, "β": 0.3}, "volume_above_measured_percent": 3.3}, {"method": "OFR2", "program": "VASP 6.6.1", "values": {"volume": 35.4, "a": 14.39, "b": 4.42, "c": 14.624, "β": 98.23}, "minus_measured": {"volume": 0.14, "a": 0.052, "b": -0.017, "c": 0.072, "β": 0.19}, "volume_above_measured_percent": 0.4}, {"method": "revTPSS", "program": "VASP 6.6.1", "values": {"volume": 36.6, "a": 14.573, "b": 4.469, "c": 14.764, "β": 98.33}, "minus_measured": {"volume": 1.34, "a": 0.235, "b": 0.032, "c": 0.212, "β": 0.29}, "volume_above_measured_percent": 3.8}, {"method": "r²SCAN", "program": "our DFT code", "values": {"volume": 37.44, "a": 14.741, "b": 4.489, "c": 14.871, "β": 98.46}, "minus_measured": {"volume": 2.18, "a": 0.403, "b": 0.052, "c": 0.319, "β": 0.42}, "volume_above_measured_percent": 6.2, "vCPU_hours": 0.36, "longest_run": "Our DFT code, r²SCAN single point with band energies (13 atoms, 25 k-points, bands at 63 k-points): 48 s on 16 vCPUs (Intel Xeon)"}, {"method": "r²SCAN", "program": "VASP 6.6.1", "values": {"volume": 37.46, "a": 14.744, "b": 4.488, "c": 14.881, "β": 98.48}, "minus_measured": {"volume": 2.2, "a": 0.406, "b": 0.051, "c": 0.329, "β": 0.44}, "volume_above_measured_percent": 6.3}, {"method": "r²SCAN", "program": "ABINIT 10.8.3", "values": {"volume": 37.49, "a": 14.747, "b": 4.491, "c": 14.882, "β": 98.49}, "minus_measured": {"volume": 2.23, "a": 0.409, "b": 0.054, "c": 0.33, "β": 0.45}, "volume_above_measured_percent": 6.3}, {"method": "r²SCAN+D3", "program": "our DFT code", "values": {"volume": 36.07, "a": 14.467, "b": 4.456, "c": 14.697, "β": 98.12}, "minus_measured": {"volume": 0.81, "a": 0.129, "b": 0.019, "c": 0.145, "β": 0.08}, "volume_above_measured_percent": 2.3, "vCPU_hours": 0.18, "longest_run": "Our DFT code, r²SCAN+D3 single point (13 atoms, 25 k-points, spin-polarised): 33 s on 4 vCPUs (Intel Xeon)"}, {"method": "r²SCAN+D4", "program": "our DFT code", "values": {"volume": 36.56, "a": 14.572, "b": 4.466, "c": 14.758, "β": 98.23}, "minus_measured": {"volume": 1.3, "a": 0.234, "b": 0.029, "c": 0.206, "β": 0.19}, "volume_above_measured_percent": 3.7, "vCPU_hours": 0.21, "longest_run": "Our DFT code, r²SCAN+D4 single point (13 atoms, 25 k-points, spin-polarised): 34 s on 4 vCPUs (Intel Xeon)"}, {"method": "r²SCAN+rVV10", "program": "our DFT code", "values": {"volume": 35.74, "a": 14.4, "b": 4.451, "c": 14.642, "β": 98.04}, "minus_measured": {"volume": 0.48, "a": 0.062, "b": 0.014, "c": 0.09, "β": 0.0}, "volume_above_measured_percent": 1.4, "vCPU_hours": 0.27, "longest_run": "Our DFT code, r²SCAN+rVV10 single point (13 atoms, 25 k-points, spin-polarised): 35 s on 4 vCPUs (Intel Xeon)"}, {"method": "r²SCAN-L", "program": "VASP 6.6.1", "values": {"volume": 37.56, "a": 14.776, "b": 4.496, "c": 14.861, "β": 98.51}, "minus_measured": {"volume": 2.3, "a": 0.438, "b": 0.059, "c": 0.309, "β": 0.47}, "volume_above_measured_percent": 6.5}, {"method": "SCAN", "program": "VASP 6.6.1", "values": {"volume": 36.84, "a": 14.608, "b": 4.466, "c": 14.842, "β": 98.41}, "minus_measured": {"volume": 1.58, "a": 0.27, "b": 0.029, "c": 0.29, "β": 0.37}, "volume_above_measured_percent": 4.5}], "hybrid functionals": [{"method": "B3LYP", "program": "our DFT code", "caution": "Some of these results are doubtful; see the notes after them.", "values": {"volume": 43.23, "a": 15.969, "b": 4.605, "c": 15.521, "β": 100.01}, "minus_measured": {"volume": 7.97, "a": 1.631, "b": 0.168, "c": 0.969, "β": 1.97}, "volume_above_measured_percent": 22.6, "vCPU_hours": 1.0, "longest_run": "Our DFT code, B3LYP relaxation (13 atoms, 15 k-points, 9 steps): 78 s on 16 vCPUs (AMD EPYC)"}, {"method": "HSE06", "program": "our DFT code", "values": {"volume": 38.11, "a": 14.964, "b": 4.487, "c": 14.933, "β": 98.81}, "minus_measured": {"volume": 2.85, "a": 0.626, "b": 0.05, "c": 0.381, "β": 0.77}, "volume_above_measured_percent": 8.1, "vCPU_hours": 1.3, "longest_run": "Our DFT code, HSE06 relaxation (13 atoms, 15 k-points, 7 steps): 2.5 min on 16 vCPUs (Intel Xeon)"}, {"method": "HSE06", "program": "VASP 6.6.1", "values": {"volume": 37.8, "a": 14.878, "b": 4.477, "c": 14.935, "β": 98.87}, "minus_measured": {"volume": 2.54, "a": 0.54, "b": 0.04, "c": 0.383, "β": 0.83}, "volume_above_measured_percent": 7.2}, {"method": "HSE06+D3", "program": "our DFT code", "values": {"volume": 33.97, "a": 14.09, "b": 4.393, "c": 14.404, "β": 97.79}, "minus_measured": {"volume": -1.29, "a": -0.248, "b": -0.044, "c": -0.148, "β": -0.25}, "volume_above_measured_percent": -3.6, "vCPU_hours": 0.97, "longest_run": "Our DFT code, HSE06 single point with band energies (13 atoms, 24 k-points, bands at 4 k-points): 71 s on 16 vCPUs (Intel Xeon)"}, {"method": "HSEsol", "program": "our DFT code", "values": {"volume": 35.26, "a": 14.402, "b": 4.415, "c": 14.57, "β": 98.24}, "minus_measured": {"volume": 0.0, "a": 0.064, "b": -0.022, "c": 0.018, "β": 0.2}, "volume_above_measured_percent": 0.0, "vCPU_hours": 4.5, "longest_run": "Our DFT code, HSEsol relaxation (13 atoms, 15 k-points, 8 steps): 9.7 min on 16 vCPUs (Intel Xeon)"}, {"method": "PBE0", "program": "our DFT code", "values": {"volume": 37.96, "a": 14.93, "b": 4.487, "c": 14.908, "β": 98.79}, "minus_measured": {"volume": 2.7, "a": 0.592, "b": 0.05, "c": 0.356, "β": 0.75}, "volume_above_measured_percent": 7.7, "vCPU_hours": 0.74, "longest_run": "Our DFT code, PBE0 relaxation (13 atoms, 15 k-points, 7 steps): 74 s on 16 vCPUs (AMD EPYC)"}, {"method": "r²SCAN0", "program": "our DFT code", "values": {"volume": 37.18, "a": 14.727, "b": 4.482, "c": 14.806, "β": 98.51}, "minus_measured": {"volume": 1.92, "a": 0.389, "b": 0.045, "c": 0.254, "β": 0.47}, "volume_above_measured_percent": 5.4, "vCPU_hours": 1.5, "longest_run": "Our DFT code, r²SCAN0 relaxation (13 atoms, 15 k-points, 6 steps): 3.8 min on 16 vCPUs (Intel Xeon)"}, {"method": "r²SCANh", "program": "our DFT code", "values": {"volume": 37.33, "a": 14.74, "b": 4.484, "c": 14.844, "β": 98.45}, "minus_measured": {"volume": 2.07, "a": 0.402, "b": 0.047, "c": 0.292, "β": 0.41}, "volume_above_measured_percent": 5.9, "vCPU_hours": 1.5, "longest_run": "Our DFT code, r²SCANh relaxation (13 atoms, 15 k-points, 6 steps): 3.4 min on 16 vCPUs (Intel Xeon)"}]}, "notes_on_the_results": {"notes_on_several_methods": [{"methods": ["BLYP", "revPBE", "RPBE", "B3LYP"], "note": "Its relaxation moved far from the starting structure, so its bonding may differ from the real crystal's."}]}}